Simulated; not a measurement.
{"formula": "Cr3B4", "space_group": "Immm", "property": "cell", "units": {"volume": "Å³ per atom", "a": "Å", "b": "Å", "c": "Å"}, "notes": ["The measured volume is a single paper's, mostly at room temperature, and other papers' can differ from it by 1 or 2%.", "A calculated cell leaves out zero-point and thermal expansion, unless its method names them.", "The starting structure is a measured one from the Crystallography Open Database, with 7 atoms in the primitive cell.", "Each ground state has the lowest of a few collinear magnetic orders, which needn't be the real crystal's.", "A method without structure_from relaxed the crystal itself. Its time sums all of its runs on this crystal, with any search of magnetic orders. A method with structure_from starts from that ground state, whose runs its time leaves out, and so does one with relaxed_again_from, which then relaxes the crystal by its own method. Runs on elements and free atoms, which many crystals share, are mostly left out too. Machines differ, so like runs' times can differ severalfold. K-points are counted before symmetry."], "measured": [{"quantity": "volume", "value": 8.2, "conditions": "at an unlisted temperature", "source": "Acta Chemica Scandinavica, 1961; COD 1511725"}, {"quantity": "a", "value": 2.952, "conditions": "at an unlisted temperature", "source": "Acta Chemica Scandinavica, 1961; COD 1511725"}, {"quantity": "b", "value": 2.986, "conditions": "at an unlisted temperature", "source": "Acta Chemica Scandinavica, 1961; COD 1511725"}, {"quantity": "c", "value": 13.02, "conditions": "at an unlisted temperature", "source": "Acta Chemica Scandinavica, 1961; COD 1511725"}], "calculated": {"learned potentials": [{"method": "MACE-MPA-0 (a learned potential that was trained on PBE), at its own relaxed structure and not DFT's", "program": "UPET 0.3.1; MACE 0.3.16; ASE 3.30", "calculation": "a look by learned potentials", "values": {"volume": 7.92}, "minus_measured": {"volume": -0.28}, "vCPU_hours": 0.37, "longest_run": "The learned potentials MACE-MPA-0, PET-MAD, PET-OMat and PET-OMATPES, relaxation in each (12 atoms): 28 s on 4 vCPUs (AMD EPYC)", "time_is_shared_with": ["PET-OMATPES", "PET-OMat"]}, {"method": "PET-OMat (a learned potential that was trained on PBE), at its own relaxed structure and not DFT's", "program": "UPET 0.3.1; MACE 0.3.16; ASE 3.30", "calculation": "a look by learned potentials", "values": {"volume": 8.0}, "minus_measured": {"volume": -0.2}, "vCPU_hours": 0.37, "longest_run": "The learned potentials MACE-MPA-0, PET-MAD, PET-OMat and PET-OMATPES, relaxation in each (12 atoms): 28 s on 4 vCPUs (AMD EPYC)", "time_is_shared_with": ["PET-OMATPES", "MACE-MPA-0"]}, {"method": "PET-OMATPES (a learned potential that was trained on r²SCAN), at its own relaxed structure and not DFT's", "program": "UPET 0.3.1; MACE 0.3.16; ASE 3.30", "calculation": "a look by learned potentials", "values": {"volume": 7.87}, "minus_measured": {"volume": -0.33}, "vCPU_hours": 0.37, "longest_run": "The learned potentials MACE-MPA-0, PET-MAD, PET-OMat and PET-OMATPES, relaxation in each (12 atoms): 28 s on 4 vCPUs (AMD EPYC)", "time_is_shared_with": ["PET-OMat", "MACE-MPA-0"]}], "the local density approximation": [{"method": "LDA", "program": "our DFT code", "values": {"volume": 7.59, "a": 2.898, "b": 2.859, "c": 12.83}, "minus_measured": {"volume": -0.61, "a": -0.054, "b": -0.127, "c": -0.19}, "volume_above_measured_percent": -7.4, "magnetic_order": "none", "vCPU_hours": 0.18, "longest_run": "Our DFT code, LDA single point (14 atoms, 288 k-points, spin-polarised, light settings): 11 s on 4 vCPUs (AMD EPYC)"}], "GGAs": [{"method": "AM05", "program": "VASP 6.6.1", "values": {"volume": 7.75, "a": 2.919, "b": 2.875, "c": 12.929}, "minus_measured": {"volume": -0.45, "a": -0.033, "b": -0.111, "c": -0.091}, "volume_above_measured_percent": -5.5, "magnetic_order": "none"}, {"method": "BLYP", "program": "our DFT code", "values": {"volume": 8.23, "a": 2.955, "b": 2.977, "c": 13.101}, "minus_measured": {"volume": 0.03, "a": 0.003, "b": -0.009, "c": 0.081}, "volume_above_measured_percent": 0.4, "magnetic_order": "none", "vCPU_hours": 0.48, "longest_run": "Our DFT code, BLYP relaxation (14 atoms, 288 k-points, spin-polarised, 11 steps): 18 s on 16 vCPUs (AMD EPYC)"}, {"method": "PBE", "program": "VASP 6.6.1", "values": {"volume": 7.98, "a": 2.939, "b": 2.919, "c": 13.018}, "minus_measured": {"volume": -0.22, "a": -0.013, "b": -0.067, "c": -0.002}, "volume_above_measured_percent": -2.7, "magnetic_order": "none"}, {"method": "PBE", "program": "our DFT code", "values": {"volume": 7.97, "a": 2.938, "b": 2.919, "c": 13.015}, "minus_measured": {"volume": -0.23, "a": -0.014, "b": -0.067, "c": -0.005}, "volume_above_measured_percent": -2.7, "magnetic_order": "none", "vCPU_hours": 0.36, "longest_run": "Our DFT code, PBE relaxation (14 atoms, 288 k-points, spin-polarised, 8 steps): 19 s on 16 vCPUs (AMD EPYC)"}, {"method": "PBEsol", "program": "our DFT code", "values": {"volume": 7.78, "a": 2.921, "b": 2.883, "c": 12.928}, "minus_measured": {"volume": -0.42, "a": -0.031, "b": -0.103, "c": -0.092}, "volume_above_measured_percent": -5.1, "magnetic_order": "none", "vCPU_hours": 0.19, "longest_run": "Our DFT code, PBEsol single point (14 atoms, 288 k-points, spin-polarised, light settings): 10 s on 4 vCPUs (AMD EPYC)"}, {"method": "PBEsol", "program": "VASP 6.6.1", "values": {"volume": 7.79, "a": 2.922, "b": 2.885, "c": 12.933}, "minus_measured": {"volume": -0.41, "a": -0.03, "b": -0.101, "c": -0.087}, "volume_above_measured_percent": -5.0, "magnetic_order": "none"}, {"method": "revPBE", "program": "our DFT code", "values": {"volume": 8.08, "a": 2.951, "b": 2.933, "c": 13.07}, "minus_measured": {"volume": -0.12, "a": -0.001, "b": -0.053, "c": 0.05}, "volume_above_measured_percent": -1.4, "magnetic_order": "none", "vCPU_hours": 0.47, "longest_run": "Our DFT code, revPBE relaxation (14 atoms, 288 k-points, spin-polarised, 10 steps): 17 s on 16 vCPUs (AMD EPYC)"}, {"method": "RPBE", "program": "our DFT code", "values": {"volume": 8.12, "a": 2.954, "b": 2.939, "c": 13.088}, "minus_measured": {"volume": -0.08, "a": 0.002, "b": -0.047, "c": 0.068}, "volume_above_measured_percent": -1.0, "magnetic_order": "none", "vCPU_hours": 0.56, "longest_run": "Our DFT code, RPBE relaxation (14 atoms, 288 k-points, spin-polarised, 9 steps): 37 s on 16 vCPUs (AMD EPYC)"}], "GGAs with dispersion forces": [{"method": "BEEF-vdW", "program": "VASP 6.6.1", "values": {"volume": 8.0, "a": 2.941, "b": 2.922, "c": 13.031}, "minus_measured": {"volume": -0.2, "a": -0.011, "b": -0.064, "c": 0.011}, "volume_above_measured_percent": -2.5, "magnetic_order": "none"}, {"method": "optB86b-vdW", "program": "VASP 6.6.1", "values": {"volume": 7.92, "a": 2.932, "b": 2.909, "c": 12.994}, "minus_measured": {"volume": -0.28, "a": -0.02, "b": -0.077, "c": -0.026}, "volume_above_measured_percent": -3.4, "magnetic_order": "none"}, {"method": "optB88-vdW", "program": "VASP 6.6.1", "values": {"volume": 8.0, "a": 2.937, "b": 2.931, "c": 13.012}, "minus_measured": {"volume": -0.2, "a": -0.015, "b": -0.055, "c": -0.008}, "volume_above_measured_percent": -2.4, "magnetic_order": "none"}, {"method": "PBE+D3", "program": "our DFT code", "values": {"volume": 7.77, "a": 2.916, "b": 2.888, "c": 12.914}, "minus_measured": {"volume": -0.43, "a": -0.036, "b": -0.098, "c": -0.106}, "volume_above_measured_percent": -5.2, "magnetic_order": "none", "vCPU_hours": 0.34, "longest_run": "Our DFT code, PBE+D3 relaxation (14 atoms, 288 k-points, spin-polarised, 9 steps): 13 s on 16 vCPUs (AMD EPYC)"}, {"method": "rev-vdW-DF2", "program": "VASP 6.6.1", "values": {"volume": 7.91, "a": 2.932, "b": 2.909, "c": 12.984}, "minus_measured": {"volume": -0.29, "a": -0.02, "b": -0.077, "c": -0.036}, "volume_above_measured_percent": -3.5, "magnetic_order": "none"}, {"method": "revPBE+D3", "program": "our DFT code", "values": {"volume": 7.67, "a": 2.905, "b": 2.872, "c": 12.869}, "minus_measured": {"volume": -0.53, "a": -0.047, "b": -0.114, "c": -0.151}, "volume_above_measured_percent": -6.4, "magnetic_order": "none", "vCPU_hours": 0.33, "longest_run": "Our DFT code, revPBE+D3 relaxation (14 atoms, 288 k-points, spin-polarised, 8 steps): 15 s on 16 vCPUs (AMD EPYC)"}, {"method": "rVV10", "program": "VASP 6.6.1", "values": {"volume": 8.03, "a": 2.943, "b": 2.93, "c": 13.04}, "minus_measured": {"volume": -0.17, "a": -0.009, "b": -0.056, "c": 0.02}, "volume_above_measured_percent": -2.0, "magnetic_order": "none"}, {"method": "vdW-DF-cx", "program": "VASP 6.6.1", "values": {"volume": 7.87, "a": 2.931, "b": 2.897, "c": 12.975}, "minus_measured": {"volume": -0.33, "a": -0.021, "b": -0.089, "c": -0.045}, "volume_above_measured_percent": -4.0, "magnetic_order": "none"}, {"method": "vdW-DF2", "program": "VASP 6.6.1", "values": {"volume": 8.29, "a": 2.961, "b": 2.985, "c": 13.136}, "minus_measured": {"volume": 0.09, "a": 0.009, "b": -0.001, "c": 0.116}, "volume_above_measured_percent": 1.2, "magnetic_order": "none"}, {"method": "vdW-DF3-opt2", "program": "VASP 6.6.1", "values": {"volume": 7.88, "a": 2.929, "b": 2.906, "c": 12.972}, "minus_measured": {"volume": -0.32, "a": -0.023, "b": -0.08, "c": -0.048}, "volume_above_measured_percent": -3.8, "magnetic_order": "none"}], "meta-GGAs": [{"method": "LAK", "program": "VASP 6.6.1", "values": {"volume": 8.51, "a": 2.933, "b": 3.131, "c": 12.978}, "minus_measured": {"volume": 0.31, "a": -0.019, "b": 0.145, "c": -0.042}, "volume_above_measured_percent": 3.8, "magnetic_order": "antiferromagnetic"}, {"method": "MS2", "program": "VASP 6.6.1", "notes": ["In our tests on magnetic metals, MS2's runs in VASP on one structure settled in states up to 0.17 eV per atom apart."], "values": {"volume": 8.04, "a": 2.946, "b": 2.983, "c": 12.804}, "minus_measured": {"volume": -0.16, "a": -0.006, "b": -0.003, "c": -0.216}, "volume_above_measured_percent": -2.0, "magnetic_order": "ferromagnetic"}, {"method": "revTPSS", "program": "VASP 6.6.1", "values": {"volume": 7.81, "a": 2.923, "b": 2.887, "c": 12.948}, "minus_measured": {"volume": -0.39, "a": -0.029, "b": -0.099, "c": -0.072}, "volume_above_measured_percent": -4.8, "magnetic_order": "none"}, {"method": "r²SCAN", "program": "our DFT code", "values": {"volume": 8.2, "a": 2.913, "b": 3.066, "c": 12.849}, "minus_measured": {"volume": 0.0, "a": -0.039, "b": 0.08, "c": -0.171}, "volume_above_measured_percent": 0.0, "magnetic_order": "antiferromagnetic", "vCPU_hours": 1.7, "H100_GPU_hours": 0.0038, "longest_run": "Our DFT code, r²SCAN relaxation (7 atoms, 576 k-points, spin-polarised, 11 steps): 7.1 min on 4 vCPUs (Intel Xeon 6975P-C)"}, {"method": "r²SCAN", "program": "VASP 6.6.1", "values": {"volume": 8.21, "a": 2.914, "b": 3.069, "c": 12.853}, "minus_measured": {"volume": 0.01, "a": -0.038, "b": 0.083, "c": -0.167}, "volume_above_measured_percent": 0.2, "magnetic_order": "antiferromagnetic"}, {"method": "r²SCAN", "program": "ABINIT 10.8.3", "values": {"volume": 8.19, "a": 2.914, "b": 3.063, "c": 12.851}, "minus_measured": {"volume": -0.01, "a": -0.038, "b": 0.077, "c": -0.169}, "volume_above_measured_percent": -0.1, "magnetic_order": "antiferromagnetic"}, {"method": "r²SCAN+D3", "program": "our DFT code", "values": {"volume": 7.94, "a": 2.916, "b": 2.969, "c": 12.835}, "minus_measured": {"volume": -0.26, "a": -0.036, "b": -0.017, "c": -0.185}, "volume_above_measured_percent": -3.2, "magnetic_order": "antiferromagnetic", "vCPU_hours": 2.0, "longest_run": "Our DFT code, r²SCAN+D3 relaxation (7 atoms, 576 k-points, spin-polarised, 13 steps): 2.3 min on 16 vCPUs (AMD EPYC)"}, {"method": "r²SCAN+D4", "program": "our DFT code", "values": {"volume": 7.96, "a": 2.918, "b": 2.972, "c": 12.842}, "minus_measured": {"volume": -0.24, "a": -0.034, "b": -0.014, "c": -0.178}, "volume_above_measured_percent": -2.9, "magnetic_order": "antiferromagnetic", "vCPU_hours": 2.0, "longest_run": "Our DFT code, r²SCAN+D4 relaxation (7 atoms, 576 k-points, spin-polarised, 15 steps): 2.3 min on 16 vCPUs (AMD EPYC)"}, {"method": "r²SCAN+rVV10", "program": "our DFT code", "values": {"volume": 8.01, "a": 2.923, "b": 2.982, "c": 12.864}, "minus_measured": {"volume": -0.19, "a": -0.029, "b": -0.004, "c": -0.156}, "volume_above_measured_percent": -2.3, "magnetic_order": "antiferromagnetic", "vCPU_hours": 1.9, "longest_run": "Our DFT code, r²SCAN+rVV10 relaxation (7 atoms, 576 k-points, spin-polarised, 10 steps): 2.4 min on 16 vCPUs (AMD EPYC)"}, {"method": "SCAN", "program": "VASP 6.6.1", "values": {"volume": 8.17, "a": 2.903, "b": 3.076, "c": 12.812}, "minus_measured": {"volume": -0.03, "a": -0.049, "b": 0.09, "c": -0.208}, "volume_above_measured_percent": -0.3, "magnetic_order": "antiferromagnetic"}], "hybrid functionals": [{"method": "B3LYP", "program": "our DFT code", "values": {"volume": 8.66, "a": 2.936, "b": 3.177, "c": 13}, "minus_measured": {"volume": 0.46, "a": -0.016, "b": 0.191, "c": -0.02}, "volume_above_measured_percent": 5.6, "magnetic_order": "antiferromagnetic", "vCPU_hours": 27, "H100_GPU_hours": 0.0038, "longest_run": "Our DFT code, B3LYP single point (7 atoms, 200 k-points, spin-polarised): 15 min on 16 vCPUs (AMD EPYC)"}, {"method": "HSE06", "program": "our DFT code", "values": {"volume": 8.51, "a": 2.927, "b": 3.138, "c": 12.965}, "minus_measured": {"volume": 0.31, "a": -0.025, "b": 0.152, "c": -0.055}, "volume_above_measured_percent": 3.8, "magnetic_order": "antiferromagnetic", "vCPU_hours": 14, "H100_GPU_hours": 0.0038, "longest_run": "Our DFT code, HSE06 single point (7 atoms, 200 k-points, spin-polarised): 12 min on 16 vCPUs (AMD EPYC)"}, {"method": "HSE06+D3", "program": "our DFT code", "values": {"volume": 8.17, "a": 2.894, "b": 3.086, "c": 12.809}, "minus_measured": {"volume": -0.03, "a": -0.058, "b": 0.1, "c": -0.211}, "volume_above_measured_percent": -0.3, "magnetic_order": "antiferromagnetic", "vCPU_hours": 16, "longest_run": "Our DFT code, HSE06+D3 single point (14 atoms, 100 k-points, spin-polarised): 18 min on 16 vCPUs (AMD EPYC)"}, {"method": "HSEsol", "program": "our DFT code", "values": {"volume": 8.24, "a": 2.906, "b": 3.091, "c": 12.85}, "minus_measured": {"volume": 0.04, "a": -0.046, "b": 0.105, "c": -0.17}, "volume_above_measured_percent": 0.6, "magnetic_order": "antiferromagnetic", "vCPU_hours": 15, "H100_GPU_hours": 0.0038, "longest_run": "Our DFT code, HSEsol relaxation (14 atoms, 100 k-points, spin-polarised, 6 steps): 22 min on 16 vCPUs (Intel Xeon)"}, {"method": "PBE0", "program": "our DFT code", "values": {"volume": 8.5, "a": 2.926, "b": 3.138, "c": 12.96}, "minus_measured": {"volume": 0.3, "a": -0.026, "b": 0.152, "c": -0.06}, "volume_above_measured_percent": 3.7, "magnetic_order": "antiferromagnetic", "vCPU_hours": 27, "H100_GPU_hours": 0.0038, "longest_run": "Our DFT code, PBE0 relaxation (14 atoms, 100 k-points, spin-polarised, 6 steps): 19 min on 16 vCPUs (AMD EPYC)"}, {"method": "r²SCAN0", "program": "our DFT code", "values": {"volume": 8.69, "a": 2.945, "b": 3.165, "c": 13.049}, "minus_measured": {"volume": 0.49, "a": -0.007, "b": 0.179, "c": 0.029}, "volume_above_measured_percent": 6.0, "magnetic_order": "antiferromagnetic", "vCPU_hours": 21, "H100_GPU_hours": 0.0038, "longest_run": "Our DFT code, r²SCAN0 relaxation (14 atoms, 100 k-points, spin-polarised, 7 steps): 34 min on 16 vCPUs (Intel Xeon)"}, {"method": "r²SCANh", "program": "our DFT code", "values": {"volume": 8.37, "a": 2.92, "b": 3.108, "c": 12.915}, "minus_measured": {"volume": 0.17, "a": -0.032, "b": 0.122, "c": -0.105}, "volume_above_measured_percent": 2.1, "magnetic_order": "antiferromagnetic", "vCPU_hours": 8.8, "H100_GPU_hours": 0.0038, "longest_run": "Our DFT code, r²SCAN relaxation (7 atoms, 576 k-points, spin-polarised, 11 steps): 7.1 min on 4 vCPUs (Intel Xeon 6975P-C)"}]}, "without_a_value": [{"methods": ["PBE+U in our DFT code"], "why": "Our set-up doesn't run it: PBE+U's Hubbard U and elements' energies were fitted to oxides, and don't hold in an alloy."}, {"methods": ["r²SCAN-L in VASP"], "why": "It gave no result. The electrons settled in another state when the bands were calculated."}, {"methods": ["OFR2 in VASP"], "why": "Our set-up doesn't run it."}]}